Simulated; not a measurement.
{"formula": "HfMn2", "space_group": "P6_3/mmc", "property": "cell", "units": {"volume": "Å³ per atom", "a": "Å", "c": "Å"}, "notes": ["The measured volume is a single paper's, mostly at room temperature, and other papers' can differ from it by 1 or 2%.", "A calculated cell leaves out zero-point and thermal expansion, unless its method names them.", "The starting structure is a measured one from the Crystallography Open Database, with 12 atoms in the primitive cell.", "Each ground state has the lowest of a few collinear magnetic orders, which needn't be the real crystal's.", "A method without structure_from relaxed the crystal itself. Its time sums all of its runs on this crystal, with any search of magnetic orders. A method with structure_from starts from that ground state, whose runs its time leaves out, and so does one with relaxed_again_from, which then relaxes the crystal by its own method. Runs on elements and free atoms, which many crystals share, are mostly left out too. Machines differ, so like runs' times can differ severalfold. K-points are counted before symmetry."], "measured": [{"quantity": "volume", "value": 14.79, "conditions": "at an unlisted temperature", "source": "Wernick and Haszko, Journal of Physics and Chemistry of Solids 18, 207, 1961; COD 1523075"}, {"quantity": "a", "value": 4.995, "conditions": "at an unlisted temperature", "source": "Wernick and Haszko, Journal of Physics and Chemistry of Solids 18, 207, 1961; COD 1523075"}, {"quantity": "c", "value": 8.213, "conditions": "at an unlisted temperature", "source": "Wernick and Haszko, Journal of Physics and Chemistry of Solids 18, 207, 1961; COD 1523075"}], "calculated": {"learned potentials": [{"method": "MACE-MPA-0 (a learned potential that was trained on PBE), at its own relaxed structure and not DFT's", "program": "UPET 0.3.1; MACE 0.3.16; ASE 3.30", "calculation": "a look by learned potentials", "values": {"volume": 14.2}, "minus_measured": {"volume": -0.59}, "vCPU_hours": 0.31, "longest_run": "The learned potentials MACE-MPA-0, PET-MAD, PET-OMat and PET-OMATPES, relaxation in each (2 atoms): 31 s on 4 vCPUs (AMD EPYC)", "time_is_shared_with": ["PET-OMATPES", "PET-OMat"]}, {"method": "PET-OMat (a learned potential that was trained on PBE), at its own relaxed structure and not DFT's", "program": "UPET 0.3.1; MACE 0.3.16; ASE 3.30", "calculation": "a look by learned potentials", "values": {"volume": 14.02}, "minus_measured": {"volume": -0.77}, "vCPU_hours": 0.31, "longest_run": "The learned potentials MACE-MPA-0, PET-MAD, PET-OMat and PET-OMATPES, relaxation in each (2 atoms): 31 s on 4 vCPUs (AMD EPYC)", "time_is_shared_with": ["PET-OMATPES", "MACE-MPA-0"]}, {"method": "PET-OMATPES (a learned potential that was trained on r²SCAN), at its own relaxed structure and not DFT's", "program": "UPET 0.3.1; MACE 0.3.16; ASE 3.30", "calculation": "a look by learned potentials", "values": {"volume": 14.16}, "minus_measured": {"volume": -0.63}, "vCPU_hours": 0.31, "longest_run": "The learned potentials MACE-MPA-0, PET-MAD, PET-OMat and PET-OMATPES, relaxation in each (2 atoms): 31 s on 4 vCPUs (AMD EPYC)", "time_is_shared_with": ["PET-OMat", "MACE-MPA-0"]}], "the local density approximation": [{"method": "LDA", "program": "our DFT code", "values": {"volume": 13.11, "a": 4.777, "c": 7.959}, "minus_measured": {"volume": -1.68, "a": -0.218, "c": -0.254}, "volume_above_measured_percent": -11.4, "magnetic_order": "none", "vCPU_hours": 3.2, "longest_run": "Our DFT code, LDA single point (24 atoms, 192 k-points, spin-polarised, light settings): 8.6 min on 4 vCPUs (Intel Xeon)"}], "GGAs": [{"method": "AM05", "program": "VASP 6.6.1", "values": {"volume": 13.44, "a": 4.822, "c": 8.012}, "minus_measured": {"volume": -1.35, "a": -0.173, "c": -0.201}, "volume_above_measured_percent": -9.1, "magnetic_order": "none"}, {"method": "BLYP", "program": "our DFT code", "values": {"volume": 14.74, "a": 4.981, "c": 8.233}, "minus_measured": {"volume": -0.05, "a": -0.014, "c": 0.02}, "volume_above_measured_percent": -0.3, "magnetic_order": "antiferromagnetic, undecided", "vCPU_hours": 22, "longest_run": "Our DFT code, BLYP single point (24 atoms, 120 k-points, spin-polarised, light settings): 11 min on 16 vCPUs (AMD EPYC)"}, {"method": "PBE", "program": "VASP 6.6.1", "values": {"volume": 14.09, "a": 4.894, "c": 8.153}, "minus_measured": {"volume": -0.7, "a": -0.101, "c": -0.06}, "volume_above_measured_percent": -4.7, "magnetic_order": "ferromagnetic, undecided"}, {"method": "PBE", "program": "our DFT code", "values": {"volume": 14.11, "a": 4.896, "c": 8.153}, "minus_measured": {"volume": -0.68, "a": -0.099, "c": -0.06}, "volume_above_measured_percent": -4.6, "magnetic_order": "ferromagnetic, undecided", "vCPU_hours": 14, "longest_run": "Our DFT code, PBE single point (12 atoms, 245 k-points, spin-polarised, light settings): 14 min on 4 vCPUs (Intel Xeon)"}, {"method": "PBEsol", "program": "our DFT code", "values": {"volume": 13.54, "a": 4.833, "c": 8.03}, "minus_measured": {"volume": -1.25, "a": -0.162, "c": -0.183}, "volume_above_measured_percent": -8.5, "magnetic_order": "ferromagnetic, undecided", "vCPU_hours": 20, "longest_run": "Our DFT code, PBEsol single point (12 atoms, 320 k-points, spin-polarised, light settings): 18 min on 4 vCPUs (Intel Xeon)"}, {"method": "PBEsol", "program": "VASP 6.6.1", "values": {"volume": 13.49, "a": 4.827, "c": 8.021}, "minus_measured": {"volume": -1.3, "a": -0.168, "c": -0.192}, "volume_above_measured_percent": -8.8, "magnetic_order": "ferromagnetic, undecided"}, {"method": "revPBE", "program": "our DFT code", "values": {"volume": 14.6, "a": 4.97, "c": 8.189}, "minus_measured": {"volume": -0.19, "a": -0.025, "c": -0.024}, "volume_above_measured_percent": -1.3, "magnetic_order": "antiferromagnetic", "vCPU_hours": 24, "longest_run": "Our DFT code, revPBE single point, with its SCF unconverged (12 atoms, 245 k-points, spin-polarised, light settings): 20 min on 4 vCPUs (Intel Xeon)"}, {"method": "RPBE", "program": "our DFT code", "values": {"volume": 14.76, "a": 4.989, "c": 8.216}, "minus_measured": {"volume": -0.03, "a": -0.006, "c": 0.003}, "volume_above_measured_percent": -0.2, "magnetic_order": "antiferromagnetic", "vCPU_hours": 21, "longest_run": "Our DFT code, RPBE single point (12 atoms, 245 k-points, spin-polarised, light settings): 11 min on 4 vCPUs (Intel Xeon)"}], "GGAs with dispersion forces": [{"method": "BEEF-vdW", "program": "VASP 6.6.1", "values": {"volume": 14.54, "a": 4.982, "c": 8.115}, "minus_measured": {"volume": -0.25, "a": -0.013, "c": -0.098}, "volume_above_measured_percent": -1.7, "magnetic_order": "antiferromagnetic, undecided"}, {"method": "optB86b-vdW", "program": "VASP 6.6.1", "values": {"volume": 13.74, "a": 4.856, "c": 8.076}, "minus_measured": {"volume": -1.05, "a": -0.139, "c": -0.137}, "volume_above_measured_percent": -7.1, "magnetic_order": "ferromagnetic"}, {"method": "optB88-vdW", "program": "VASP 6.6.1", "values": {"volume": 13.93, "a": 4.873, "c": 8.127}, "minus_measured": {"volume": -0.86, "a": -0.122, "c": -0.086}, "volume_above_measured_percent": -5.8, "magnetic_order": "ferromagnetic, undecided"}, {"method": "PBE+D3", "program": "our DFT code", "values": {"volume": 13.76, "a": 4.858, "c": 8.078}, "minus_measured": {"volume": -1.03, "a": -0.137, "c": -0.135}, "volume_above_measured_percent": -7.0, "magnetic_order": "ferromagnetic", "vCPU_hours": 13, "longest_run": "Our DFT code, PBE+D3 single point (12 atoms, 245 k-points, spin-polarised, light settings): 13 min on 4 vCPUs (Intel Xeon)"}, {"method": "rev-vdW-DF2", "program": "VASP 6.6.1", "values": {"volume": 13.77, "a": 4.859, "c": 8.082}, "minus_measured": {"volume": -1.02, "a": -0.136, "c": -0.131}, "volume_above_measured_percent": -6.9, "magnetic_order": "ferromagnetic"}, {"method": "revPBE+D3", "program": "our DFT code", "values": {"volume": 13.71, "a": 4.853, "c": 8.067}, "minus_measured": {"volume": -1.08, "a": -0.142, "c": -0.146}, "volume_above_measured_percent": -7.3, "magnetic_order": "ferromagnetic", "vCPU_hours": 16, "longest_run": "Our DFT code, revPBE+D3 single point (12 atoms, 320 k-points, spin-polarised, light settings): 9.4 min on 4 vCPUs (Intel Xeon)"}, {"method": "rVV10", "program": "VASP 6.6.1", "values": {"volume": 14.25, "a": 4.915, "c": 8.175}, "minus_measured": {"volume": -0.54, "a": -0.08, "c": -0.038}, "volume_above_measured_percent": -3.6, "magnetic_order": "ferromagnetic"}, {"method": "vdW-DF-cx", "program": "VASP 6.6.1", "values": {"volume": 13.58, "a": 4.836, "c": 8.046}, "minus_measured": {"volume": -1.21, "a": -0.159, "c": -0.167}, "volume_above_measured_percent": -8.2, "magnetic_order": "ferromagnetic"}, {"method": "vdW-DF2", "program": "VASP 6.6.1", "values": {"volume": 14.85, "a": 4.974, "c": 8.319}, "minus_measured": {"volume": 0.06, "a": -0.021, "c": 0.106}, "volume_above_measured_percent": 0.4, "magnetic_order": "ferromagnetic, undecided"}, {"method": "vdW-DF3-opt2", "program": "VASP 6.6.1", "values": {"volume": 13.72, "a": 4.853, "c": 8.072}, "minus_measured": {"volume": -1.07, "a": -0.142, "c": -0.141}, "volume_above_measured_percent": -7.2, "magnetic_order": "ferromagnetic"}], "meta-GGAs": [{"method": "LAK", "program": "VASP 6.6.1", "values": {"volume": 17.27, "a": 5.303, "c": 8.509}, "minus_measured": {"volume": 2.48, "a": 0.308, "c": 0.296}, "volume_above_measured_percent": 16.8, "magnetic_order": "antiferromagnetic"}, {"method": "MS2", "program": "VASP 6.6.1", "notes": ["In our tests on magnetic metals, MS2's runs in VASP on one structure settled in states up to 0.17 eV per atom apart."], "values": {"volume": 14.29, "a": 4.916, "c": 8.192}, "minus_measured": {"volume": -0.5, "a": -0.079, "c": -0.021}, "volume_above_measured_percent": -3.4, "magnetic_order": "ferrimagnetic"}, {"method": "revTPSS", "program": "VASP 6.6.1", "values": {"volume": 13.74, "a": 4.862, "c": 8.057}, "minus_measured": {"volume": -1.05, "a": -0.133, "c": -0.156}, "volume_above_measured_percent": -7.1, "magnetic_order": "ferrimagnetic, undecided"}, {"method": "r²SCAN", "program": "our DFT code", "values": {"volume": 15.84, "a": 5.154, "c": 8.262}, "minus_measured": {"volume": 1.05, "a": 0.159, "c": 0.049}, "volume_above_measured_percent": 7.1, "magnetic_order": "antiferromagnetic", "vCPU_hours": 11, "longest_run": "Our DFT code, r²SCAN single point (24 atoms, 160 k-points, spin-polarised, light settings): 6.0 min on 32 vCPUs (AMD EPYC)"}, {"method": "r²SCAN", "program": "VASP 6.6.1", "values": {"volume": 15.84, "a": 5.154, "c": 8.261}, "minus_measured": {"volume": 1.05, "a": 0.159, "c": 0.048}, "volume_above_measured_percent": 7.1, "magnetic_order": "antiferromagnetic"}, {"method": "r²SCAN+D3", "program": "our DFT code", "values": {"volume": 15.55, "a": 5.122, "c": 8.21}, "minus_measured": {"volume": 0.76, "a": 0.127, "c": -0.003}, "volume_above_measured_percent": 5.1, "magnetic_order": "antiferromagnetic", "vCPU_hours": 17, "longest_run": "Our DFT code, r²SCAN+D3 single point (24 atoms, 120 k-points, spin-polarised, light settings): 13 min on 16 vCPUs (Intel Xeon)"}, {"method": "r²SCAN+D4", "program": "our DFT code", "values": {"volume": 15.71, "a": 5.14, "c": 8.238}, "minus_measured": {"volume": 0.92, "a": 0.145, "c": 0.025}, "volume_above_measured_percent": 6.2, "magnetic_order": "antiferromagnetic", "vCPU_hours": 9.9, "longest_run": "Our DFT code, r²SCAN+D4 single point (24 atoms, 160 k-points, spin-polarised, light settings): 7.2 min on 32 vCPUs (AMD EPYC)"}, {"method": "r²SCAN+rVV10", "program": "our DFT code", "values": {"volume": 15.57, "a": 5.125, "c": 8.215}, "minus_measured": {"volume": 0.78, "a": 0.13, "c": 0.002}, "volume_above_measured_percent": 5.3, "magnetic_order": "antiferromagnetic", "vCPU_hours": 14, "longest_run": "Our DFT code, r²SCAN+rVV10 single point (24 atoms, 160 k-points, spin-polarised, light settings): 9.5 min on 16 vCPUs (Intel Xeon)"}, {"method": "SCAN", "program": "VASP 6.6.1", "values": {"volume": 15.22}, "minus_measured": {"volume": 0.43}, "volume_above_measured_percent": 2.9, "magnetic_order": "ferrimagnetic", "notes_on_the_results": {"notes": ["Its relaxed structure has space group Ama2."]}}], "hybrid functionals": [{"method": "B3LYP", "program": "our DFT code", "values": {"volume": 17.58, "a": 5.329, "c": 8.577}, "minus_measured": {"volume": 2.79, "a": 0.334, "c": 0.364}, "volume_above_measured_percent": 18.9, "magnetic_order": "antiferromagnetic", "vCPU_hours": 106, "longest_run": "Our DFT code, B3LYP relaxation (24 atoms, 54 k-points, spin-polarised, 6 steps): 84 min on 32 vCPUs (AMD EPYC)"}, {"method": "HSE06", "program": "our DFT code", "values": {"volume": 18.2}, "minus_measured": {"volume": 3.41}, "volume_above_measured_percent": 23.0, "magnetic_order": "antiferromagnetic", "vCPU_hours": 85, "longest_run": "Our DFT code, HSE06 relaxation (24 atoms, 54 k-points, spin-polarised, 9 steps): 87 min on 32 vCPUs (AMD EPYC)", "notes_on_the_results": {"notes": ["Its relaxed structure has space group Cmcm."]}}, {"method": "HSE06+D3", "program": "our DFT code", "values": {"volume": 17.06, "a": 5.283, "c": 8.47}, "minus_measured": {"volume": 2.27, "a": 0.288, "c": 0.257}, "volume_above_measured_percent": 15.4, "magnetic_order": "antiferromagnetic", "vCPU_hours": 77, "longest_run": "Our DFT code, HSE06+D3 relaxation (24 atoms, 54 k-points, spin-polarised, 5 steps): 61 min on 32 vCPUs (Intel Xeon)"}, {"method": "HSEsol", "program": "our DFT code", "values": {"volume": 17.4, "a": 5.331, "c": 8.483}, "minus_measured": {"volume": 2.61, "a": 0.336, "c": 0.27}, "volume_above_measured_percent": 17.6, "magnetic_order": "antiferromagnetic", "vCPU_hours": 80, "longest_run": "Our DFT code, HSEsol relaxation (24 atoms, 54 k-points, spin-polarised, 8 steps): 80 min on 32 vCPUs (AMD EPYC)"}, {"method": "PBE0", "program": "our DFT code", "values": {"volume": 18.18, "a": 5.407, "c": 8.618}, "minus_measured": {"volume": 3.39, "a": 0.412, "c": 0.405}, "volume_above_measured_percent": 23.0, "magnetic_order": "antiferromagnetic", "vCPU_hours": 197, "longest_run": "Our DFT code, PBE0 relaxation (24 atoms, 54 k-points, spin-polarised, 8 steps): 4.2 h on 32 vCPUs (Intel Xeon)"}, {"method": "r²SCAN0", "program": "our DFT code", "values": {"volume": 18.68}, "minus_measured": {"volume": 3.89}, "volume_above_measured_percent": 26.3, "magnetic_order": "antiferromagnetic", "vCPU_hours": 178, "longest_run": "Our DFT code, r²SCAN0 relaxation (24 atoms, 54 k-points, spin-polarised, 9 steps): 3.9 h on 32 vCPUs (Intel Xeon)", "notes_on_the_results": {"notes": ["Its relaxed structure has space group Cmcm."]}}, {"method": "r²SCANh", "program": "our DFT code", "values": {"volume": 17.12, "a": 5.285, "c": 8.49}, "minus_measured": {"volume": 2.33, "a": 0.29, "c": 0.277}, "volume_above_measured_percent": 15.7, "magnetic_order": "antiferromagnetic", "vCPU_hours": 77, "longest_run": "Our DFT code, r²SCANh relaxation (24 atoms, 54 k-points, spin-polarised, 5 steps): 70 min on 32 vCPUs (Intel Xeon)"}]}, "without_a_value": [{"methods": ["PBE+U in our DFT code"], "why": "Our set-up doesn't run it: PBE+U's Hubbard U and elements' energies were fitted to oxides, and don't hold in an alloy."}, {"methods": ["r²SCAN-L in VASP"], "why": "Our set-up doesn't run it."}, {"methods": ["OFR2 in VASP"], "why": "It gave no result. The electrons did not reach self-consistency."}]}